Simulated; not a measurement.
{"formula": "CrO2", "space_group": "P4_2/mnm", "property": "formation and cohesive energy", "units": {"formation energy": "eV per atom", "cohesive energy": "eV per atom"}, "notes": ["A measured enthalpy of formation is usually for about 298 K, and from the elements in their standard states. It includes zero-point motion and the heat that the compound and its elements take up from 0 K, which a calculated formation energy leaves out.", "The measured volume is a single paper's, mostly at room temperature, and other papers' can differ from it by 1 or 2%.", "The starting structure is a measured one from the Crystallography Open Database, with 6 atoms in the primitive cell.", "The ground states with a U are in r²SCAN+U (U = 1 eV on Cr) and PBE+U (U = 2.8 eV on Cr).", "Each ground state has the lowest of a few collinear magnetic orders, which needn't be the real crystal's.", "A method without structure_from relaxed the crystal itself. Its time sums all of its runs on this crystal, with any search of magnetic orders. A method with structure_from starts from that ground state, whose runs its time leaves out, and so does one with relaxed_again_from, which then relaxes the crystal by its own method. Runs on elements and free atoms, which many crystals share, are mostly left out too. Machines differ, so like runs' times can differ severalfold. K-points are counted before symmetry."], "notes_on_several_methods": [{"methods": ["LDA", "BLYP", "PBE", "PBEsol", "revPBE", "RPBE", "BEEF-vdW", "optB86b-vdW", "optB88-vdW", "PBE+D3", "rev-vdW-DF2", "revPBE+D3", "rVV10", "vdW-DF-cx", "vdW-DF2", "vdW-DF3-opt2", "LAK", "MS2", "revTPSS", "r²SCAN", "r²SCAN+D3", "r²SCAN+D4", "r²SCAN+rVV10", "SCAN"], "note": "The ground state's runs didn't search the filling of the open d or f shell, so a state of lower energy, perhaps with a gap, may have been missed."}], "measured": [{"quantity": "enthalpy of formation", "value": -2.07, "conditions": "at 298 K, taken here to be of the form with space group P4_2/mnm", "source": "quoted by Stevanović et al., Physical Review B, 2012"}, {"quantity": "cohesive energy", "value": 5.16, "conditions": "as an enthalpy, which we made from the first enthalpy of formation above and the elements' measured enthalpies of atomisation at 298 K", "source": "for the elements, McBride et al., NASA Glenn Coefficients for Calculating Thermodynamic Properties of Individual Species, 2002; Cox et al., CODATA Key Values for Thermodynamics, 1989", "remark": "Vibrations, and the free atoms' spin–orbit coupling, usually put such a value below the cohesive energy that is calculated without them, most of all with light or with heavy elements."}], "calculated": {"the local density approximation": [{"method": "LDA", "program": "our DFT code", "notes": ["Its PAW files were made for PBE, and in tests two programs' LDA formation energies typically differed by 0.01 eV per atom, and by 0.02 in oxides."], "values": {"formation energy": -2.2}, "minus_measured": {"formation energy": -0.13}, "volume_above_measured_percent": -5.1, "magnetic_order": "ferromagnetic", "vCPU_hours": 2.0, "longest_run": "Our DFT code, LDA relaxation (24 atoms, 196 k-points, spin-polarised, 9 steps): 1.9 min on 16 vCPUs (Intel Xeon)"}], "GGAs": [{"method": "BLYP", "program": "our DFT code", "values": {"formation energy": -2.03}, "minus_measured": {"formation energy": 0.04}, "volume_above_measured_percent": 4.2, "magnetic_order": "ferromagnetic", "vCPU_hours": 1.2, "longest_run": "Our DFT code, BLYP relaxation (24 atoms, 180 k-points, spin-polarised, 7 steps): 56 s on 16 vCPUs (AMD EPYC)"}, {"method": "PBE", "program": "VASP 6.6.1", "values": {"formation energy": -1.906}, "minus_measured": {"formation energy": 0.164}, "volume_above_measured_percent": 1.2, "magnetic_order": "ferromagnetic"}, {"method": "PBE", "program": "our DFT code", "values": {"formation energy": -1.903}, "minus_measured": {"formation energy": 0.167}, "volume_above_measured_percent": 1.2, "magnetic_order": "ferromagnetic", "vCPU_hours": 0.85, "longest_run": "Our DFT code, PBE single point (24 atoms, 100 k-points, spin-polarised, light settings): 29 s on 4 vCPUs (Intel Xeon)"}, {"method": "PBEsol", "program": "our DFT code", "values": {"formation energy": -1.97}, "minus_measured": {"formation energy": 0.1}, "volume_above_measured_percent": -2.3, "magnetic_order": "ferromagnetic", "vCPU_hours": 1.3, "longest_run": "Our DFT code, PBEsol relaxation (24 atoms, 168 k-points, spin-polarised, 6 steps): 67 s on 16 vCPUs (Intel Xeon)"}, {"method": "PBEsol", "program": "VASP 6.6.1", "values": {"formation energy": -1.979}, "minus_measured": {"formation energy": 0.091}, "volume_above_measured_percent": -2.2, "magnetic_order": "ferromagnetic"}, {"method": "revPBE", "program": "our DFT code", "values": {"formation energy": -1.75}, "minus_measured": {"formation energy": 0.32}, "volume_above_measured_percent": 3.1, "magnetic_order": "ferromagnetic", "vCPU_hours": 0.89, "longest_run": "Our DFT code, revPBE relaxation (24 atoms, 180 k-points, spin-polarised, 7 steps): 57 s on 16 vCPUs (AMD EPYC)"}, {"method": "RPBE", "program": "our DFT code", "values": {"formation energy": -1.741}, "minus_measured": {"formation energy": 0.329}, "volume_above_measured_percent": 3.9, "magnetic_order": "ferromagnetic", "vCPU_hours": 1.0, "longest_run": "Our DFT code, RPBE relaxation (24 atoms, 180 k-points, spin-polarised, 7 steps): 40 s on 16 vCPUs (AMD EPYC)"}], "GGAs with dispersion forces": [{"method": "BEEF-vdW", "program": "VASP 6.6.1", "values": {"formation energy": -1.91}, "minus_measured": {"formation energy": 0.16}, "volume_above_measured_percent": 2.7, "magnetic_order": "ferromagnetic"}, {"method": "optB86b-vdW", "program": "VASP 6.6.1", "values": {"formation energy": -2.089}, "minus_measured": {"formation energy": -0.019}, "volume_above_measured_percent": -0.5, "magnetic_order": "ferromagnetic"}, {"method": "optB88-vdW", "program": "VASP 6.6.1", "values": {"formation energy": -2.179}, "minus_measured": {"formation energy": -0.109}, "volume_above_measured_percent": 0.5, "magnetic_order": "ferromagnetic"}, {"method": "PBE+D3", "program": "our DFT code", "values": {"formation energy": -1.924}, "minus_measured": {"formation energy": 0.146}, "volume_above_measured_percent": -0.2, "magnetic_order": "ferromagnetic", "vCPU_hours": 0.74, "longest_run": "Our DFT code, PBE+D3 relaxation (12 atoms, 360 k-points, spin-polarised, 6 steps): 27 s on 16 vCPUs (Intel Xeon)"}, {"method": "rev-vdW-DF2", "program": "VASP 6.6.1", "values": {"formation energy": -2.073}, "minus_measured": {"formation energy": -0.003}, "volume_above_measured_percent": -0.4, "magnetic_order": "ferromagnetic"}, {"method": "revPBE+D3", "program": "our DFT code", "values": {"formation energy": -1.8}, "minus_measured": {"formation energy": 0.27}, "volume_above_measured_percent": 0.2, "magnetic_order": "ferromagnetic", "vCPU_hours": 0.84, "longest_run": "Our DFT code, revPBE+D3 relaxation (12 atoms, 350 k-points, spin-polarised, 6 steps): 40 s on 16 vCPUs (Intel Xeon)"}, {"method": "rVV10", "program": "VASP 6.6.1", "values": {"formation energy": -2.122}, "minus_measured": {"formation energy": -0.052}, "volume_above_measured_percent": 2.5, "magnetic_order": "ferromagnetic"}, {"method": "vdW-DF-cx", "program": "VASP 6.6.1", "values": {"formation energy": -2.025}, "minus_measured": {"formation energy": 0.045}, "volume_above_measured_percent": -1.5, "magnetic_order": "ferromagnetic"}, {"method": "vdW-DF2", "program": "VASP 6.6.1", "values": {"formation energy": -2.24}, "minus_measured": {"formation energy": -0.17}, "volume_above_measured_percent": 6.4, "magnetic_order": "ferromagnetic"}, {"method": "vdW-DF3-opt2", "program": "VASP 6.6.1", "values": {"formation energy": -2.109}, "minus_measured": {"formation energy": -0.039}, "volume_above_measured_percent": -0.8, "magnetic_order": "ferromagnetic"}], "meta-GGAs": [{"method": "LAK", "program": "VASP 6.6.1", "values": {"formation energy": -2.222}, "minus_measured": {"formation energy": -0.152}, "volume_above_measured_percent": 2.0, "magnetic_order": "ferromagnetic"}, {"method": "MS2", "program": "VASP 6.6.1", "notes": ["In our tests on magnetic metals, MS2's runs in VASP on one structure settled in states up to 0.17 eV per atom apart."], "values": {"formation energy": -2.106}, "minus_measured": {"formation energy": -0.036}, "volume_above_measured_percent": -1.0, "magnetic_order": "ferromagnetic"}, {"method": "revTPSS", "program": "VASP 6.6.1", "notes": ["In our tests this functional took one or more elements, which it isn't run on, to energies that seem too low by over 0.1 eV per atom. A compound could do the same."], "values": {"formation energy": -1.927}, "minus_measured": {"formation energy": 0.143}, "volume_above_measured_percent": -0.2, "magnetic_order": "ferromagnetic"}, {"method": "r²SCAN", "program": "our DFT code", "values": {"formation energy": -2.185, "cohesive energy": 5.24}, "minus_measured": {"formation energy": -0.115, "cohesive energy": 0.08}, "volume_above_measured_percent": -1.0, "magnetic_order": "ferromagnetic", "vCPU_hours": 2.4, "longest_run": "Our DFT code, r²SCAN relaxation (24 atoms, 180 k-points, spin-polarised, 8 steps): 2.7 min on 16 vCPUs (Intel Xeon)"}, {"method": "r²SCAN", "program": "VASP 6.6.1", "values": {"formation energy": -2.2, "cohesive energy": 5.23}, "minus_measured": {"formation energy": -0.13, "cohesive energy": 0.07}, "volume_above_measured_percent": -0.9, "magnetic_order": "ferromagnetic"}, {"method": "r²SCAN", "program": "ABINIT 10.8.3", "notes": ["With this program's PAW files, the formation energies of some oxides, nitrides and fluorides lay 0.04 to 0.07 eV per atom from another program's in tests."], "values": {"formation energy": -2.18}, "minus_measured": {"formation energy": -0.11}, "volume_above_measured_percent": -0.8, "magnetic_order": "ferromagnetic"}, {"method": "r²SCAN+D3", "program": "our DFT code", "values": {"formation energy": -2.205}, "minus_measured": {"formation energy": -0.135}, "volume_above_measured_percent": -1.6, "magnetic_order": "ferromagnetic", "vCPU_hours": 2.1, "longest_run": "Our DFT code, r²SCAN+D3 relaxation (24 atoms, 180 k-points, spin-polarised, 8 steps): 1.8 min on 16 vCPUs (Intel Xeon)"}, {"method": "r²SCAN+D4", "program": "our DFT code", "values": {"formation energy": -2.255}, "minus_measured": {"formation energy": -0.185}, "volume_above_measured_percent": -1.7, "magnetic_order": "ferromagnetic", "vCPU_hours": 2.0, "longest_run": "Our DFT code, r²SCAN+D4 relaxation (6 atoms, 648 k-points, spin-polarised, 8 steps): 63 s on 4 vCPUs (AMD EPYC)"}, {"method": "r²SCAN+rVV10", "program": "our DFT code", "values": {"formation energy": -2.245, "cohesive energy": 5.39}, "minus_measured": {"formation energy": -0.175, "cohesive energy": 0.23}, "volume_above_measured_percent": -1.6, "magnetic_order": "ferromagnetic", "vCPU_hours": 3.3, "longest_run": "Our DFT code, r²SCAN+rVV10 relaxation (24 atoms, 180 k-points, spin-polarised, 8 steps): 2.0 min on 16 vCPUs (Intel Xeon)"}, {"method": "SCAN", "program": "VASP 6.6.1", "values": {"formation energy": -2.237}, "minus_measured": {"formation energy": -0.167}, "volume_above_measured_percent": -1.3, "magnetic_order": "ferromagnetic"}], "functionals with a Hubbard U": [{"method": "PBE+U", "program": "our DFT code", "is_fitted_to_such_measurements": true, "notes": ["The reference energies of O₂, F₂, Cl₂ and each metal with a U, and most values of U, were fitted to measured formation enthalpies, which may have included this crystal's."], "values": {"formation energy": -2.076}, "minus_measured": {"formation energy": -0.006}, "volume_above_measured_percent": 3.4, "magnetic_order": "ferromagnetic", "vCPU_hours": 2.4, "longest_run": "Our DFT code, PBE+U relaxation (12 atoms, 350 k-points, spin-polarised, 12 steps): 3.0 min on 16 vCPUs (AMD EPYC)"}, {"method": "r²SCAN+U", "program": "our DFT code", "is_fitted_to_such_measurements": true, "notes": ["The reference energies of O₂, F₂, Cl₂ and each metal with a U, and most values of U, were fitted to measured formation enthalpies, which may have included this crystal's."], "values": {"formation energy": -2.077}, "minus_measured": {"formation energy": -0.007}, "volume_above_measured_percent": -0.2, "magnetic_order": "ferromagnetic", "vCPU_hours": 1.9, "longest_run": "Our DFT code, r²SCAN+U relaxation (24 atoms, 196 k-points, spin-polarised, 7 steps): 87 s on 16 vCPUs (AMD EPYC)"}], "hybrid functionals": [{"method": "B3LYP", "program": "our DFT code", "values": {"formation energy": -2.057}, "minus_measured": {"formation energy": 0.013}, "volume_above_measured_percent": 0.4, "magnetic_order": "ferromagnetic, undecided", "vCPU_hours": 15, "longest_run": "Our DFT code, B3LYP single point (24 atoms, 72 k-points, spin-polarised): 31 min on 16 vCPUs (Intel Xeon)"}, {"method": "HSE06", "program": "our DFT code", "values": {"formation energy": -1.885}, "minus_measured": {"formation energy": 0.185}, "volume_above_measured_percent": -2.2, "magnetic_order": "ferromagnetic, undecided", "vCPU_hours": 20, "longest_run": "Our DFT code, HSE06 relaxation (24 atoms, 72 k-points, spin-polarised, 6 steps): 31 min on 16 vCPUs (Intel Xeon)"}, {"method": "HSE06+D3", "program": "our DFT code", "values": {"formation energy": -1.917}, "minus_measured": {"formation energy": 0.153}, "volume_above_measured_percent": -3.5, "magnetic_order": "ferromagnetic, undecided", "vCPU_hours": 27, "longest_run": "Our DFT code, HSE06+D3 relaxation (24 atoms, 72 k-points, spin-polarised, 7 steps): 64 min on 16 vCPUs (AMD EPYC)"}, {"method": "HSEsol", "program": "our DFT code", "values": {"formation energy": -1.999}, "minus_measured": {"formation energy": 0.071}, "volume_above_measured_percent": -4.4, "magnetic_order": "ferromagnetic, undecided", "vCPU_hours": 16, "longest_run": "Our DFT code, HSEsol relaxation (24 atoms, 72 k-points, spin-polarised, 6 steps): 30 min on 16 vCPUs (Intel Xeon)"}, {"method": "PBE0", "program": "our DFT code", "values": {"formation energy": -1.888}, "minus_measured": {"formation energy": 0.182}, "volume_above_measured_percent": -2.3, "magnetic_order": "ferromagnetic, undecided", "vCPU_hours": 23, "longest_run": "Our DFT code, PBE0 single point (24 atoms, 72 k-points, spin-polarised): 52 min on 16 vCPUs (Intel Xeon)"}, {"method": "r²SCAN0", "program": "our DFT code", "values": {"formation energy": -2.013}, "minus_measured": {"formation energy": 0.057}, "volume_above_measured_percent": -3.3, "magnetic_order": "ferromagnetic, undecided", "vCPU_hours": 18, "longest_run": "Our DFT code, r²SCAN0 single point (24 atoms, 72 k-points, spin-polarised): 29 min on 16 vCPUs (Intel Xeon)"}, {"method": "r²SCANh", "program": "our DFT code", "values": {"formation energy": -2.118}, "minus_measured": {"formation energy": -0.048}, "volume_above_measured_percent": -1.8, "magnetic_order": "ferromagnetic, undecided", "vCPU_hours": 15, "longest_run": "Our DFT code, r²SCANh relaxation (24 atoms, 72 k-points, spin-polarised, 5 steps): 20 min on 16 vCPUs (AMD EPYC)"}]}, "without_a_value": [{"methods": ["AM05 in VASP"], "why": "It ran, and gave no value of this that we count. Its report says: Elemental O couldn't be calculated in AM05, so there is no formation energy."}, {"methods": ["r²SCAN-L in VASP"], "why": "Our set-up doesn't run it."}, {"methods": ["OFR2 in VASP"], "why": "Our set-up doesn't run it."}]}